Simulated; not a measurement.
{"formula": "BaZnP2O7", "space_group": "P-1", "property": "cell", "units": {"volume": "Å³ per atom", "a": "Å", "b": "Å", "c": "Å", "α": "degrees", "β": "degrees", "γ": "degrees"}, "notes": ["The measured volume is a single paper's, mostly at room temperature, and other papers' can differ from it by 1 or 2%.", "A calculated cell leaves out zero-point and thermal expansion, unless its method names them.", "The starting structure is a measured one from the Crystallography Open Database, with 22 atoms in the primitive cell.", "The measured cell has been carried to the calculated one's setting, which needn't be its paper's.", "A method without structure_from relaxed the crystal itself. Its time sums all of its runs on this crystal, with any search of magnetic orders. A method with structure_from starts from that ground state, whose runs its time leaves out, and so does one with relaxed_again_from, which then relaxes the crystal by its own method. Runs on elements and free atoms, which many crystals share, are mostly left out too. Machines differ, so like runs' times can differ severalfold. K-points are counted before symmetry."], "measured": [{"quantity": "volume", "value": 13.01, "conditions": "at an unlisted temperature", "source": "Zhurnal Neorganicheskoi Khimii 36, 847, 1991; COD 1535769"}, {"quantity": "a", "value": 5.316, "conditions": "at an unlisted temperature", "source": "Zhurnal Neorganicheskoi Khimii 36, 847, 1991; COD 1535769"}, {"quantity": "b", "value": 7.309, "conditions": "at an unlisted temperature", "source": "Zhurnal Neorganicheskoi Khimii 36, 847, 1991; COD 1535769"}, {"quantity": "c", "value": 7.579, "conditions": "at an unlisted temperature", "source": "Zhurnal Neorganicheskoi Khimii 36, 847, 1991; COD 1535769"}, {"quantity": "α", "value": 102.68, "conditions": "at an unlisted temperature", "source": "Zhurnal Neorganicheskoi Khimii 36, 847, 1991; COD 1535769"}, {"quantity": "β", "value": 92.13, "conditions": "at an unlisted temperature", "source": "Zhurnal Neorganicheskoi Khimii 36, 847, 1991; COD 1535769"}, {"quantity": "γ", "value": 94.08, "conditions": "at an unlisted temperature", "source": "Zhurnal Neorganicheskoi Khimii 36, 847, 1991; COD 1535769"}], "calculated": {"the local density approximation": [{"method": "LDA", "program": "dft", "values": {"volume": 12.4, "a": 5.233, "b": 7.193, "c": 7.455, "α": 102.43, "β": 92.65, "γ": 94.24}, "minus_measured": {"volume": -0.61, "a": -0.083, "b": -0.116, "c": -0.124, "α": -0.25, "β": 0.52, "γ": 0.16}, "volume_above_measured_percent": -4.7, "vCPU_hours": 0.44, "longest_run": "LDA relaxation (22 atoms, 36 k-points, 8 steps): 40 s on 16 vCPUs (AMD EPYC)"}], "GGAs": [{"method": "BLYP", "program": "dft", "values": {"volume": 14.57, "a": 5.501, "b": 7.788, "c": 7.74, "α": 102.88, "β": 95.26, "γ": 93.73}, "minus_measured": {"volume": 1.56, "a": 0.185, "b": 0.479, "c": 0.161, "α": 0.2, "β": 3.13, "γ": -0.35}, "volume_above_measured_percent": 12.1, "vCPU_hours": 0.37, "longest_run": "BLYP single point (22 atoms, 128 k-points): 36 s on 16 vCPUs (AMD EPYC)"}, {"method": "PBE", "program": "dft", "values": {"volume": 13.83, "a": 5.377, "b": 7.612, "c": 7.666, "α": 102.79, "β": 93.55, "γ": 94}, "minus_measured": {"volume": 0.82, "a": 0.061, "b": 0.303, "c": 0.087, "α": 0.11, "β": 1.42, "γ": -0.08}, "volume_above_measured_percent": 6.3, "vCPU_hours": 0.21, "longest_run": "PBE single point (22 atoms, 36 k-points, spin-polarised): 26 s on 4 vCPUs (AMD EPYC)"}, {"method": "PBEsol", "program": "dft", "values": {"volume": 13.03, "a": 5.295, "b": 7.383, "c": 7.553, "α": 102.54, "β": 92.96, "γ": 94.24}, "minus_measured": {"volume": 0.02, "a": -0.021, "b": 0.074, "c": -0.026, "α": -0.14, "β": 0.83, "γ": 0.16}, "volume_above_measured_percent": 0.2, "vCPU_hours": 0.22, "longest_run": "PBEsol single point (22 atoms, 36 k-points, spin-polarised): 28 s on 4 vCPUs (AMD EPYC)"}, {"method": "revPBE", "program": "dft", "values": {"volume": 14.82, "a": 5.505, "b": 7.916, "c": 7.742, "α": 102.64, "β": 96.23, "γ": 93.43}, "minus_measured": {"volume": 1.81, "a": 0.189, "b": 0.607, "c": 0.163, "α": -0.04, "β": 4.1, "γ": -0.65}, "volume_above_measured_percent": 13.9, "vCPU_hours": 0.25, "longest_run": "revPBE single point (22 atoms, 36 k-points, spin-polarised): 28 s on 4 vCPUs (AMD EPYC)"}, {"method": "RPBE", "program": "dft", "values": {"volume": 15.17, "a": 5.548, "b": 8.015, "c": 7.771, "α": 102.44, "β": 97, "γ": 93.28}, "minus_measured": {"volume": 2.16, "a": 0.232, "b": 0.706, "c": 0.192, "α": -0.24, "β": 4.87, "γ": -0.8}, "volume_above_measured_percent": 16.6, "vCPU_hours": 0.29, "longest_run": "RPBE single point (22 atoms, 36 k-points, spin-polarised): 25 s on 4 vCPUs (AMD EPYC)"}], "GGAs with dispersion forces": [{"method": "PBE+D3", "program": "dft", "values": {"volume": 13.16, "a": 5.342, "b": 7.342, "c": 7.6, "α": 102.6, "β": 92.56, "γ": 94.04}, "minus_measured": {"volume": 0.15, "a": 0.026, "b": 0.033, "c": 0.021, "α": -0.08, "β": 0.43, "γ": -0.04}, "volume_above_measured_percent": 1.2, "vCPU_hours": 0.3, "longest_run": "PBE+D3 single point with band energies (22 atoms, 36 k-points, bands at 100 k-points): 31 s on 16 vCPUs (AMD EPYC)"}, {"method": "revPBE+D3", "program": "dft", "values": {"volume": 13.13, "a": 5.36, "b": 7.275, "c": 7.617, "α": 102.5, "β": 92.13, "γ": 94.02}, "minus_measured": {"volume": 0.12, "a": 0.044, "b": -0.034, "c": 0.038, "α": -0.18, "β": 0.0, "γ": -0.06}, "volume_above_measured_percent": 0.9, "vCPU_hours": 0.36, "longest_run": "revPBE+D3 single point (22 atoms, 140 k-points): 45 s on 16 vCPUs (AMD EPYC)"}], "meta-GGAs": [{"method": "r²SCAN", "program": "dft", "values": {"volume": 13.11, "a": 5.311, "b": 7.357, "c": 7.595, "α": 102.57, "β": 92.5, "γ": 94.11}, "minus_measured": {"volume": 0.1, "a": -0.005, "b": 0.048, "c": 0.016, "α": -0.11, "β": 0.37, "γ": 0.03}, "volume_above_measured_percent": 0.8, "vCPU_hours": 0.27, "longest_run": "r²SCAN single point with band energies (22 atoms, 36 k-points, bands at 7 k-points): 18 s on 4 vCPUs (AMD EPYC)"}, {"method": "r²SCAN+D3", "program": "dft", "values": {"volume": 12.87, "a": 5.296, "b": 7.269, "c": 7.562, "α": 102.48, "β": 92.27, "γ": 94.12}, "minus_measured": {"volume": -0.14, "a": -0.02, "b": -0.04, "c": -0.017, "α": -0.2, "β": 0.14, "γ": 0.04}, "volume_above_measured_percent": -1.1, "vCPU_hours": 0.23, "longest_run": "r²SCAN+D3 relaxation (22 atoms, 36 k-points, 8 steps): 11 s on 16 vCPUs (Intel Xeon)"}, {"method": "r²SCAN+D4", "program": "dft", "values": {"volume": 12.9, "a": 5.298, "b": 7.281, "c": 7.568, "α": 102.51, "β": 92.29, "γ": 94.13}, "minus_measured": {"volume": -0.11, "a": -0.018, "b": -0.028, "c": -0.011, "α": -0.17, "β": 0.16, "γ": 0.05}, "volume_above_measured_percent": -0.8, "vCPU_hours": 0.35, "longest_run": "r²SCAN+D4 single point with band energies (22 atoms, 36 k-points, bands at 100 k-points): 22 s on 16 vCPUs (Intel Xeon)"}, {"method": "r²SCAN+rVV10", "program": "dft", "values": {"volume": 12.81, "a": 5.295, "b": 7.243, "c": 7.554, "α": 102.44, "β": 92.19, "γ": 94.08}, "minus_measured": {"volume": -0.2, "a": -0.021, "b": -0.066, "c": -0.025, "α": -0.24, "β": 0.06, "γ": 0.0}, "volume_above_measured_percent": -1.5, "vCPU_hours": 0.55, "longest_run": "r²SCAN+rVV10 relaxation (22 atoms, 36 k-points, 8 steps): 50 s on 16 vCPUs (AMD EPYC)"}], "hybrid functionals": [{"method": "B3LYP", "program": "dft", "values": {"volume": 13.96, "a": 5.422, "b": 7.634, "c": 7.665, "α": 102.89, "β": 94.35, "γ": 93.89}, "minus_measured": {"volume": 0.95, "a": 0.106, "b": 0.325, "c": 0.086, "α": 0.21, "β": 2.22, "γ": -0.19}, "volume_above_measured_percent": 7.4, "vCPU_hours": 0.94, "longest_run": "B3LYP relaxation (22 atoms, 12 k-points, 10 steps): 70 s on 16 vCPUs (Intel Xeon)"}, {"method": "HSE06", "program": "dft", "values": {"volume": 13.41, "a": 5.328, "b": 7.506, "c": 7.604, "α": 102.76, "β": 93.07, "γ": 94.14}, "minus_measured": {"volume": 0.4, "a": 0.012, "b": 0.197, "c": 0.025, "α": 0.08, "β": 0.94, "γ": 0.06}, "volume_above_measured_percent": 3.1, "vCPU_hours": 1.2, "longest_run": "HSE06 relaxation (22 atoms, 12 k-points, 9 steps): 2.5 min on 16 vCPUs (AMD EPYC)"}, {"method": "HSE06+D3", "program": "dft", "values": {"volume": 12.74, "a": 5.293, "b": 7.245, "c": 7.522, "α": 102.53, "β": 92.32, "γ": 94.16}, "minus_measured": {"volume": -0.27, "a": -0.023, "b": -0.064, "c": -0.057, "α": -0.15, "β": 0.19, "γ": 0.08}, "volume_above_measured_percent": -2.0, "vCPU_hours": 0.95, "longest_run": "r²SCAN+rVV10 relaxation (22 atoms, 36 k-points, 8 steps): 50 s on 16 vCPUs (AMD EPYC)"}, {"method": "HSEsol", "program": "dft", "values": {"volume": 12.85, "a": 5.272, "b": 7.342, "c": 7.522, "α": 102.58, "β": 92.73, "γ": 94.27}, "minus_measured": {"volume": -0.16, "a": -0.044, "b": 0.033, "c": -0.057, "α": -0.1, "β": 0.6, "γ": 0.19}, "volume_above_measured_percent": -1.2, "vCPU_hours": 3.5, "longest_run": "HSEsol relaxation (22 atoms, 12 k-points, 9 steps): 11 min on 16 vCPUs (Intel Xeon)"}, {"method": "PBE0", "program": "dft", "values": {"volume": 13.37, "a": 5.325, "b": 7.493, "c": 7.599, "α": 102.76, "β": 93, "γ": 94.16}, "minus_measured": {"volume": 0.36, "a": 0.009, "b": 0.184, "c": 0.02, "α": 0.08, "β": 0.87, "γ": 0.08}, "volume_above_measured_percent": 2.8, "vCPU_hours": 1.3, "longest_run": "PBE0 relaxation (22 atoms, 12 k-points, 8 steps): 2.3 min on 16 vCPUs (AMD EPYC)"}, {"method": "r²SCAN0", "program": "dft", "values": {"volume": 12.95, "a": 5.29, "b": 7.332, "c": 7.561, "α": 102.57, "β": 92.44, "γ": 94.2}, "minus_measured": {"volume": -0.06, "a": -0.026, "b": 0.023, "c": -0.018, "α": -0.11, "β": 0.31, "γ": 0.12}, "volume_above_measured_percent": -0.4, "vCPU_hours": 0.71, "longest_run": "r²SCAN0 relaxation (22 atoms, 12 k-points, 8 steps): 55 s on 16 vCPUs (Intel Xeon)"}, {"method": "r²SCANh", "program": "dft", "values": {"volume": 13.05, "a": 5.302, "b": 7.351, "c": 7.581, "α": 102.58, "β": 92.5, "γ": 94.16}, "minus_measured": {"volume": 0.04, "a": -0.014, "b": 0.042, "c": 0.002, "α": -0.1, "β": 0.37, "γ": 0.08}, "volume_above_measured_percent": 0.3, "vCPU_hours": 0.98, "longest_run": "r²SCANh relaxation (22 atoms, 12 k-points, 6 steps): 1.7 min on 16 vCPUs (AMD EPYC)"}]}}